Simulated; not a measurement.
{"formula": "NaMnF3", "space_group": "Pnma", "property": "cell", "units": {"volume": "Å³ per atom", "a": "Å", "b": "Å", "c": "Å"}, "notes": ["The measured volume is a single paper's, mostly at room temperature, and other papers' can differ from it by 1 or 2%.", "A calculated cell leaves out zero-point and thermal expansion, unless its method names them.", "The starting structure is a measured one from the Crystallography Open Database, with 20 atoms in the primitive cell.", "The ground states with a U are in r²SCAN+U (U = 1.7 eV on Mn) and PBE+U (U = 3.9 eV on Mn).", "Each ground state has the lowest of a few collinear magnetic orders, which needn't be the real crystal's.", "A method without structure_from relaxed the crystal itself. Its time sums all of its runs on this crystal, with any search of magnetic orders. A method with structure_from starts from that ground state, whose runs its time leaves out, and so does one with relaxed_again_from, which then relaxes the crystal by its own method. Runs on elements and free atoms, which many crystals share, are mostly left out too. Machines differ, so like runs' times can differ severalfold. K-points are counted before symmetry."], "measured": [{"quantity": "volume", "value": 12.76, "conditions": "at an unlisted temperature", "source": "Ricerca Scientifica 39, 21, 1969; COD 1527946"}, {"quantity": "a", "value": 5.747, "conditions": "at an unlisted temperature", "source": "Ricerca Scientifica 39, 21, 1969; COD 1527946"}, {"quantity": "b", "value": 8.004, "conditions": "at an unlisted temperature", "source": "Ricerca Scientifica 39, 21, 1969; COD 1527946"}, {"quantity": "c", "value": 5.548, "conditions": "at an unlisted temperature", "source": "Ricerca Scientifica 39, 21, 1969; COD 1527946"}], "calculated": {"the local density approximation": [{"method": "LDA", "program": "our DFT code", "values": {"volume": 11.73, "a": 5.628, "b": 7.759, "c": 5.371}, "minus_measured": {"volume": -1.03, "a": -0.119, "b": -0.245, "c": -0.177}, "volume_above_measured_percent": -8.1, "magnetic_order": "antiferromagnetic", "vCPU_hours": 1.0, "longest_run": "Our DFT code, LDA single point (40 atoms, 36 k-points, spin-polarised, light settings): 57 s on 4 vCPUs (Intel Xeon)"}], "GGAs": [{"method": "AM05", "program": "VASP 6.6.1", "values": {"volume": 12.85, "a": 5.765, "b": 8.022, "c": 5.558}, "minus_measured": {"volume": 0.09, "a": 0.018, "b": 0.018, "c": 0.01}, "volume_above_measured_percent": 0.7, "magnetic_order": "antiferromagnetic"}, {"method": "BLYP", "program": "our DFT code", "values": {"volume": 13.42, "a": 5.836, "b": 8.16, "c": 5.636}, "minus_measured": {"volume": 0.66, "a": 0.089, "b": 0.156, "c": 0.088}, "volume_above_measured_percent": 5.2, "magnetic_order": "antiferromagnetic", "vCPU_hours": 0.75, "longest_run": "Our DFT code, BLYP single point (20 atoms, 150 k-points, spin-polarised): 38 s on 4 vCPUs (Intel Xeon)"}, {"method": "PBE", "program": "our DFT code", "values": {"volume": 13.17, "a": 5.812, "b": 8.094, "c": 5.599}, "minus_measured": {"volume": 0.41, "a": 0.065, "b": 0.09, "c": 0.051}, "volume_above_measured_percent": 3.2, "magnetic_order": "antiferromagnetic", "vCPU_hours": 0.57, "longest_run": "Our DFT code, PBE single point (40 atoms, 12 k-points, spin-polarised, light settings): 24 s on 4 vCPUs (Intel Xeon)"}, {"method": "PBEsol", "program": "our DFT code", "values": {"volume": 12.55, "a": 5.733, "b": 7.95, "c": 5.507}, "minus_measured": {"volume": -0.21, "a": -0.014, "b": -0.054, "c": -0.041}, "volume_above_measured_percent": -1.7, "magnetic_order": "antiferromagnetic", "vCPU_hours": 0.65, "longest_run": "Our DFT code, PBEsol single point (40 atoms, 12 k-points, spin-polarised, light settings): 38 s on 4 vCPUs (Intel Xeon)"}, {"method": "revPBE", "program": "our DFT code", "values": {"volume": 13.9, "a": 5.902, "b": 8.254, "c": 5.705}, "minus_measured": {"volume": 1.14, "a": 0.155, "b": 0.25, "c": 0.157}, "volume_above_measured_percent": 8.9, "magnetic_order": "antiferromagnetic", "vCPU_hours": 0.75, "longest_run": "Our DFT code, revPBE single point with band energies (20 atoms, 150 k-points, bands at 98 k-points, spin-polarised): 37 s on 16 vCPUs (Intel Xeon)"}, {"method": "RPBE", "program": "our DFT code", "values": {"volume": 14.03, "a": 5.92, "b": 8.286, "c": 5.72}, "minus_measured": {"volume": 1.27, "a": 0.173, "b": 0.282, "c": 0.172}, "volume_above_measured_percent": 10.0, "magnetic_order": "antiferromagnetic", "vCPU_hours": 0.86, "longest_run": "Our DFT code, RPBE single point with band energies (20 atoms, 150 k-points, bands at 10 k-points, spin-polarised): 40 s on 16 vCPUs (Intel Xeon)"}], "GGAs with dispersion forces": [{"method": "BEEF-vdW", "program": "VASP 6.6.1", "values": {"volume": 13.55, "a": 5.864, "b": 8.191, "c": 5.641}, "minus_measured": {"volume": 0.79, "a": 0.117, "b": 0.187, "c": 0.093}, "volume_above_measured_percent": 6.2, "magnetic_order": "antiferromagnetic"}, {"method": "optB86b-vdW", "program": "VASP 6.6.1", "values": {"volume": 12.71, "a": 5.772, "b": 7.987, "c": 5.513}, "minus_measured": {"volume": -0.05, "a": 0.025, "b": -0.017, "c": -0.035}, "volume_above_measured_percent": -0.4, "magnetic_order": "antiferromagnetic"}, {"method": "optB88-vdW", "program": "VASP 6.6.1", "values": {"volume": 12.71, "a": 5.769, "b": 7.992, "c": 5.514}, "minus_measured": {"volume": -0.05, "a": 0.022, "b": -0.012, "c": -0.034}, "volume_above_measured_percent": -0.4, "magnetic_order": "antiferromagnetic"}, {"method": "PBE+D3", "program": "our DFT code", "values": {"volume": 12.85, "a": 5.778, "b": 8.022, "c": 5.546}, "minus_measured": {"volume": 0.09, "a": 0.031, "b": 0.018, "c": -0.002}, "volume_above_measured_percent": 0.7, "magnetic_order": "antiferromagnetic", "vCPU_hours": 0.75, "longest_run": "Our DFT code, PBE+D3 single point (40 atoms, 16 k-points, spin-polarised, light settings): 36 s on 4 vCPUs (Intel Xeon)"}, {"method": "rev-vdW-DF2", "program": "VASP 6.6.1", "values": {"volume": 12.76, "a": 5.771, "b": 8.002, "c": 5.526}, "minus_measured": {"volume": 0.0, "a": 0.024, "b": -0.002, "c": -0.022}, "volume_above_measured_percent": 0.0, "magnetic_order": "antiferromagnetic"}, {"method": "revPBE+D3", "program": "our DFT code", "values": {"volume": 13.2, "a": 5.823, "b": 8.095, "c": 5.599}, "minus_measured": {"volume": 0.44, "a": 0.076, "b": 0.091, "c": 0.051}, "volume_above_measured_percent": 3.4, "magnetic_order": "antiferromagnetic", "vCPU_hours": 0.75, "longest_run": "Our DFT code, revPBE+D3 single point (40 atoms, 16 k-points, spin-polarised, light settings): 41 s on 4 vCPUs (Intel Xeon)"}, {"method": "rVV10", "program": "VASP 6.6.1", "values": {"volume": 12.8, "a": 5.777, "b": 8.008, "c": 5.533}, "minus_measured": {"volume": 0.04, "a": 0.03, "b": 0.004, "c": -0.015}, "volume_above_measured_percent": 0.3, "magnetic_order": "antiferromagnetic"}, {"method": "vdW-DF-cx", "program": "VASP 6.6.1", "values": {"volume": 12.83, "a": 5.784, "b": 8.009, "c": 5.541}, "minus_measured": {"volume": 0.07, "a": 0.037, "b": 0.005, "c": -0.007}, "volume_above_measured_percent": 0.6, "magnetic_order": "antiferromagnetic"}, {"method": "vdW-DF2", "program": "VASP 6.6.1", "values": {"volume": 13.29, "a": 5.832, "b": 8.134, "c": 5.602}, "minus_measured": {"volume": 0.53, "a": 0.085, "b": 0.13, "c": 0.054}, "volume_above_measured_percent": 4.1, "magnetic_order": "antiferromagnetic"}, {"method": "vdW-DF3-opt2", "program": "VASP 6.6.1", "values": {"volume": 12.62, "a": 5.754, "b": 7.972, "c": 5.504}, "minus_measured": {"volume": -0.14, "a": 0.007, "b": -0.032, "c": -0.044}, "volume_above_measured_percent": -1.1, "magnetic_order": "antiferromagnetic"}], "meta-GGAs": [{"method": "LAK", "program": "VASP 6.6.1", "values": {"volume": 12.5, "a": 5.737, "b": 7.955, "c": 5.477}, "minus_measured": {"volume": -0.26, "a": -0.01, "b": -0.049, "c": -0.071}, "volume_above_measured_percent": -2.1, "magnetic_order": "antiferromagnetic"}, {"method": "MS2", "program": "VASP 6.6.1", "values": {"volume": 12.61, "a": 5.745, "b": 7.966, "c": 5.509}, "minus_measured": {"volume": -0.15, "a": -0.002, "b": -0.038, "c": -0.039}, "volume_above_measured_percent": -1.2, "magnetic_order": "antiferromagnetic"}, {"method": "OFR2", "program": "VASP 6.6.1", "values": {"volume": 12.34, "a": 5.723, "b": 7.904, "c": 5.458}, "minus_measured": {"volume": -0.42, "a": -0.024, "b": -0.1, "c": -0.09}, "volume_above_measured_percent": -3.3, "magnetic_order": "antiferromagnetic"}, {"method": "revTPSS", "program": "VASP 6.6.1", "values": {"volume": 12.89, "a": 5.785, "b": 8.02, "c": 5.555}, "minus_measured": {"volume": 0.13, "a": 0.038, "b": 0.016, "c": 0.007}, "volume_above_measured_percent": 1.0, "magnetic_order": "antiferromagnetic"}, {"method": "r²SCAN", "program": "our DFT code", "values": {"volume": 12.55, "a": 5.746, "b": 7.952, "c": 5.495}, "minus_measured": {"volume": -0.21, "a": -0.001, "b": -0.052, "c": -0.053}, "volume_above_measured_percent": -1.6, "magnetic_order": "antiferromagnetic", "vCPU_hours": 0.69, "longest_run": "Our DFT code, r²SCAN single point (40 atoms, 12 k-points, spin-polarised, light settings): 36 s on 4 vCPUs (Intel Xeon)"}, {"method": "r²SCAN", "program": "VASP 6.6.1", "values": {"volume": 12.5, "a": 5.737, "b": 7.936, "c": 5.493}, "minus_measured": {"volume": -0.26, "a": -0.01, "b": -0.068, "c": -0.055}, "volume_above_measured_percent": -2.0, "magnetic_order": "antiferromagnetic"}, {"method": "r²SCAN+D3", "program": "our DFT code", "values": {"volume": 12.41, "a": 5.733, "b": 7.919, "c": 5.469}, "minus_measured": {"volume": -0.35, "a": -0.014, "b": -0.085, "c": -0.079}, "volume_above_measured_percent": -2.7, "magnetic_order": "antiferromagnetic", "vCPU_hours": 0.71, "longest_run": "Our DFT code, r²SCAN+D3 single point (20 atoms, 36 k-points, spin-polarised): 37 s on 4 vCPUs (Intel Xeon)"}, {"method": "r²SCAN+D4", "program": "our DFT code", "values": {"volume": 12.48, "a": 5.737, "b": 7.936, "c": 5.482}, "minus_measured": {"volume": -0.28, "a": -0.01, "b": -0.068, "c": -0.066}, "volume_above_measured_percent": -2.2, "magnetic_order": "antiferromagnetic", "vCPU_hours": 0.74, "longest_run": "Our DFT code, r²SCAN+D4 single point (40 atoms, 12 k-points, spin-polarised, light settings): 39 s on 4 vCPUs (Intel Xeon)"}, {"method": "r²SCAN+rVV10", "program": "our DFT code", "values": {"volume": 12.36, "a": 5.73, "b": 7.905, "c": 5.459}, "minus_measured": {"volume": -0.4, "a": -0.017, "b": -0.099, "c": -0.089}, "volume_above_measured_percent": -3.1, "magnetic_order": "antiferromagnetic", "vCPU_hours": 0.9, "longest_run": "Our DFT code, r²SCAN+rVV10 single point (20 atoms, 150 k-points, spin-polarised): 22 s on 16 vCPUs (AMD EPYC)"}, {"method": "SCAN", "program": "VASP 6.6.1", "values": {"volume": 12.36, "a": 5.722, "b": 7.899, "c": 5.467}, "minus_measured": {"volume": -0.4, "a": -0.025, "b": -0.105, "c": -0.081}, "volume_above_measured_percent": -3.2, "magnetic_order": "antiferromagnetic"}], "functionals with a Hubbard U": [{"method": "PBE+U", "program": "our DFT code", "values": {"volume": 13.43, "a": 5.848, "b": 8.153, "c": 5.632}, "minus_measured": {"volume": 0.67, "a": 0.101, "b": 0.149, "c": 0.084}, "volume_above_measured_percent": 5.2, "magnetic_order": "antiferromagnetic", "vCPU_hours": 0.73, "longest_run": "Our DFT code, PBE+U single point (20 atoms, 150 k-points, spin-polarised): 41 s on 4 vCPUs (Intel Xeon)"}, {"method": "r²SCAN+U", "program": "our DFT code", "values": {"volume": 12.63, "a": 5.756, "b": 7.968, "c": 5.506}, "minus_measured": {"volume": -0.13, "a": 0.009, "b": -0.036, "c": -0.042}, "volume_above_measured_percent": -1.0, "magnetic_order": "antiferromagnetic", "vCPU_hours": 0.82, "longest_run": "Our DFT code, r²SCAN+U single point (40 atoms, 12 k-points, spin-polarised, light settings): 40 s on 4 vCPUs (Intel Xeon)"}], "hybrid functionals": [{"method": "B3LYP", "program": "our DFT code", "values": {"volume": 13.0, "a": 5.778, "b": 8.07, "c": 5.576}, "minus_measured": {"volume": 0.24, "a": 0.031, "b": 0.066, "c": 0.028}, "volume_above_measured_percent": 1.9, "magnetic_order": "antiferromagnetic", "vCPU_hours": 2.6, "longest_run": "Our DFT code, B3LYP relaxation (20 atoms, 18 k-points, spin-polarised, 5 steps): 72 s on 16 vCPUs (Intel Xeon)"}, {"method": "HSE06", "program": "our DFT code", "values": {"volume": 12.84, "a": 5.77, "b": 8.02, "c": 5.547}, "minus_measured": {"volume": 0.08, "a": 0.023, "b": 0.016, "c": -0.001}, "volume_above_measured_percent": 0.6, "magnetic_order": "antiferromagnetic", "vCPU_hours": 3.3, "longest_run": "Our DFT code, HSE06 single point (20 atoms, 18 k-points, spin-polarised): 3.3 min on 16 vCPUs (Intel Xeon)"}, {"method": "HSE06+D3", "program": "our DFT code", "values": {"volume": 12.47, "a": 5.729, "b": 7.94, "c": 5.482}, "minus_measured": {"volume": -0.29, "a": -0.018, "b": -0.064, "c": -0.066}, "volume_above_measured_percent": -2.3, "magnetic_order": "antiferromagnetic", "vCPU_hours": 3.0, "longest_run": "Our DFT code, HSE06 single point with band energies (20 atoms, 24 k-points, bands at 2 k-points, spin-polarised): 96 s on 16 vCPUs (Intel Xeon)"}, {"method": "HSEsol", "program": "our DFT code", "values": {"volume": 12.36, "a": 5.704, "b": 7.915, "c": 5.474}, "minus_measured": {"volume": -0.4, "a": -0.043, "b": -0.089, "c": -0.074}, "volume_above_measured_percent": -3.2, "magnetic_order": "antiferromagnetic", "vCPU_hours": 5.1, "longest_run": "Our DFT code, HSEsol relaxation (20 atoms, 18 k-points, spin-polarised, 4 steps): 4.1 min on 16 vCPUs (AMD EPYC)"}, {"method": "PBE0", "program": "our DFT code", "values": {"volume": 12.82, "a": 5.764, "b": 8.02, "c": 5.544}, "minus_measured": {"volume": 0.06, "a": 0.017, "b": 0.016, "c": -0.004}, "volume_above_measured_percent": 0.4, "magnetic_order": "antiferromagnetic", "vCPU_hours": 2.7, "longest_run": "Our DFT code, PBE0 single point (20 atoms, 18 k-points, spin-polarised): 1.9 min on 16 vCPUs (Intel Xeon)"}, {"method": "r²SCAN0", "program": "our DFT code", "values": {"volume": 12.36, "a": 5.712, "b": 7.914, "c": 5.468}, "minus_measured": {"volume": -0.4, "a": -0.035, "b": -0.09, "c": -0.08}, "volume_above_measured_percent": -3.1, "magnetic_order": "antiferromagnetic", "vCPU_hours": 2.7, "longest_run": "Our DFT code, r²SCAN0 single point (20 atoms, 18 k-points, spin-polarised): 85 s on 16 vCPUs (Intel Xeon)"}, {"method": "r²SCANh", "program": "our DFT code", "values": {"volume": 12.45, "a": 5.729, "b": 7.933, "c": 5.481}, "minus_measured": {"volume": -0.31, "a": -0.018, "b": -0.071, "c": -0.067}, "volume_above_measured_percent": -2.4, "magnetic_order": "antiferromagnetic", "vCPU_hours": 2.1, "longest_run": "Our DFT code, r²SCANh single point (20 atoms, 18 k-points, spin-polarised): 63 s on 16 vCPUs (AMD EPYC)"}]}}